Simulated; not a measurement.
{"formula": "MgCO3", "space_group": "R-3c", "property": "heat capacity and entropy", "units": {"heat capacity": "J/(K·mol of atoms)", "standard entropy": "J/(K·mol of atoms)"}, "notes": ["A measured heat capacity is at constant pressure, and so tends to lie above one at constant volume. It also includes any share of the spins and of the conduction electrons.", "A measured entropy includes any share of the spins and of the conduction electrons, and what expansion adds, which a value at a fixed volume leaves out.", "The starting structure is a measured one from the Crystallography Open Database, with 10 atoms in the primitive cell.", "A method without structure_from relaxed the crystal itself. Its time sums all of its runs on this crystal, with any search of magnetic orders. A method with structure_from starts from that ground state, whose runs its time leaves out, and so does one with relaxed_again_from, which then relaxes the crystal by its own method. Runs on elements and free atoms, which many crystals share, are mostly left out too. Machines differ, so like runs' times can differ severalfold. K-points are counted before symmetry."], "measured": [{"quantity": "heat capacity", "value": 15.22, "conditions": "at 298 K", "source": "assessed by Robie and Hemingway, U.S. Geological Survey Bulletin 2131, 1995"}, {"quantity": "standard entropy", "value": 13.02, "conditions": "at 298 K", "source": "assessed by Robie and Hemingway, U.S. Geological Survey Bulletin 2131, 1995"}], "calculated": {"learned potentials": [{"method": "PET-MAD, quasi-harmonic to first order, at constant pressure, on a structure that the potential relaxed and DFT didn't, at 300 K", "program": "the learned potential PET-MAD", "relaxed_again_from": "r²SCAN", "calculation": "quasi-harmonic phonons in a learned potential", "values": {"heat capacity": 15.4}, "minus_measured": {"heat capacity": 0.2}, "vCPU_hours": 0.13, "longest_run": "The learned potential PET-MAD, relaxation, and quasi-harmonic phonons in supercells (10-atom unit cell): 99 s on 4 vCPUs (AMD EPYC)"}, {"method": "PET-OMAD, quasi-harmonic to first order, at constant pressure, on a structure that the potential relaxed and DFT didn't, at 300 K", "program": "the learned potential PET-OMAD", "relaxed_again_from": "r²SCAN", "calculation": "quasi-harmonic phonons in a learned potential", "values": {"heat capacity": 15.3}, "minus_measured": {"heat capacity": 0.1}, "vCPU_hours": 0.081, "longest_run": "The learned potential PET-OMAD, relaxation, and quasi-harmonic phonons in supercells (10-atom unit cell): 64 s on 4 vCPUs (AMD EPYC)"}, {"method": "PET-OMat, quasi-harmonic to first order, at constant pressure, on a structure that the potential relaxed and DFT didn't, at 300 K", "program": "the learned potential PET-OMat", "relaxed_again_from": "r²SCAN", "calculation": "quasi-harmonic phonons in a learned potential", "values": {"heat capacity": 15.7}, "minus_measured": {"heat capacity": 0.5}, "vCPU_hours": 0.084, "longest_run": "The learned potential PET-OMat, relaxation, and quasi-harmonic phonons in supercells (10-atom unit cell): 65 s on 4 vCPUs (AMD EPYC)"}], "GGAs": [{"method": "PBEsol, quasi-harmonic to first order, at constant pressure, with the electrons' part, if any, at 300 K, on the crystal relaxed again in that", "program": "The DFT code; the learned potential PET-OMAD; the learned potential PET-MAD; the learned potential PET-OMat", "relaxed_again_from": "r²SCAN", "calculation": "quasi-harmonic phonons", "notes": ["Learned potentials only chose its wavevectors and screened its stability."], "values": {"heat capacity": 15.4}, "minus_measured": {"heat capacity": 0.2}, "vCPU_hours": 0.57, "longest_run": "PBEsol single point (20 atoms, 60 k-points): 25 s on 4 vCPUs (Intel Xeon)"}], "meta-GGAs": [{"method": "r²SCAN, quasi-harmonic to first order, at constant pressure, with the electrons' part, if any, at 300 K", "program": "The DFT code; the learned potential PET-OMAD; the learned potential PET-MAD; the learned potential PET-OMat", "structure_from": "r²SCAN", "calculation": "quasi-harmonic phonons", "notes": ["Learned potentials only chose its wavevectors and screened its stability."], "values": {"heat capacity": 15.1}, "minus_measured": {"heat capacity": -0.1}, "vCPU_hours": 1.2, "longest_run": "r²SCAN single point (20 atoms, 60 k-points): 64 s on 4 vCPUs (Intel Xeon)"}]}}